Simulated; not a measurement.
{"formula": "Sc5Ga3", "space_group": "P6_3/mcm", "property": "formation and cohesive energy", "units": {"formation energy": "eV per atom", "cohesive energy": "eV per atom"}, "notes": ["A measured enthalpy of formation is usually for about 298 K, and from the elements in their standard states. It includes zero-point motion and the heat that the compound and its elements take up from 0 K, which a calculated formation energy leaves out.", "The starting structure is a calculated one from the Materials Project, with 16 atoms in the primitive cell.", "Each ground state has the lowest of a few collinear magnetic orders, which needn't be the real crystal's.", "A method without structure_from relaxed the crystal itself. Its time sums all of its runs on this crystal, with any search of magnetic orders. A method with structure_from starts from that ground state, whose runs its time leaves out, and so does one with relaxed_again_from, which then relaxes the crystal by its own method. Runs on elements and free atoms, which many crystals share, are mostly left out too. Machines differ, so like runs' times can differ severalfold. K-points are counted before symmetry."], "measured": [{"quantity": "enthalpy of formation", "value": -0.616, "conditions": "give or take 0.021, by high-temperature direct synthesis calorimetry, taken here to be of the form with space group P6_3/mcm", "source": "Meschel and Kleppa, Journal of Alloys and Compounds, 1999"}, {"quantity": "cohesive energy", "value": 4.12, "conditions": "as an enthalpy, which we made from the first enthalpy of formation above and the elements' measured enthalpies of atomisation at 298 K", "source": "for the elements, McBride et al., NASA Glenn Coefficients for Calculating Thermodynamic Properties of Individual Species, 2002", "remark": "Vibrations, and the free atoms' spin–orbit coupling, usually put such a value below the cohesive energy that is calculated without them, most of all with light or with heavy elements."}], "calculated": {"learned potentials": [{"method": "MACE-MPA-0 (a learned potential that was trained on PBE), at its own relaxed structure and not DFT's", "program": "UPET 0.3.1; MACE 0.3.16; ASE 3.30", "values": {"formation energy": -0.54}, "minus_measured": {"formation energy": 0.076}, "vCPU_hours": 0.52, "longest_run": "The learned potentials MACE-MPA-0, PET-MAD, PET-OMat and PET-OMATPES, relaxation in each (12 atoms): 75 s on 4 vCPUs (AMD EPYC)", "time_is_shared_with": ["PET-MAD", "PET-OMATPES", "PET-OMat"]}, {"method": "PET-MAD (a learned potential that was trained on r²SCAN), at its own relaxed structure and not DFT's", "program": "UPET 0.3.1; MACE 0.3.16; ASE 3.30", "values": {"formation energy": -0.618}, "minus_measured": {"formation energy": -0.002}, "vCPU_hours": 0.52, "longest_run": "The learned potentials MACE-MPA-0, PET-MAD, PET-OMat and PET-OMATPES, relaxation in each (12 atoms): 75 s on 4 vCPUs (AMD EPYC)", "time_is_shared_with": ["PET-OMATPES", "PET-OMat", "MACE-MPA-0"]}, {"method": "PET-OMat (a learned potential that was trained on PBE), at its own relaxed structure and not DFT's", "program": "UPET 0.3.1; MACE 0.3.16; ASE 3.30", "values": {"formation energy": -0.526}, "minus_measured": {"formation energy": 0.09}, "vCPU_hours": 0.52, "longest_run": "The learned potentials MACE-MPA-0, PET-MAD, PET-OMat and PET-OMATPES, relaxation in each (12 atoms): 75 s on 4 vCPUs (AMD EPYC)", "time_is_shared_with": ["PET-MAD", "PET-OMATPES", "MACE-MPA-0"]}, {"method": "PET-OMATPES (a learned potential that was trained on r²SCAN), at its own relaxed structure and not DFT's", "program": "UPET 0.3.1; MACE 0.3.16; ASE 3.30", "values": {"formation energy": -0.589}, "minus_measured": {"formation energy": 0.027}, "vCPU_hours": 0.52, "longest_run": "The learned potentials MACE-MPA-0, PET-MAD, PET-OMat and PET-OMATPES, relaxation in each (12 atoms): 75 s on 4 vCPUs (AMD EPYC)", "time_is_shared_with": ["PET-MAD", "PET-OMat", "MACE-MPA-0"]}], "the local density approximation": [{"method": "LDA", "program": "our DFT code", "notes": ["Its PAW files were made for PBE, and in tests two programs' LDA formation energies typically differed by 0.01 eV per atom, and by 0.02 in oxides."], "values": {"formation energy": -0.554}, "minus_measured": {"formation energy": 0.062}, "magnetic_order": "none", "vCPU_hours": 0.85, "longest_run": "Our DFT code, LDA single point (16 atoms, 150 k-points, spin-polarised, light settings): 53 s on 4 vCPUs (Intel Xeon)"}], "GGAs": [{"method": "AM05", "program": "VASP 6.6.1", "values": {"formation energy": -0.539}, "minus_measured": {"formation energy": 0.077}, "magnetic_order": "none"}, {"method": "BLYP", "program": "our DFT code", "values": {"formation energy": -0.495}, "minus_measured": {"formation energy": 0.121}, "magnetic_order": "none", "vCPU_hours": 1.5, "longest_run": "Our DFT code, BLYP single point (32 atoms, 108 k-points, spin-polarised, light settings): 51 s on 16 vCPUs (Intel Xeon)"}, {"method": "PBE", "program": "VASP 6.6.1", "values": {"formation energy": -0.524}, "minus_measured": {"formation energy": 0.092}, "magnetic_order": "none"}, {"method": "PBE", "program": "our DFT code", "values": {"formation energy": -0.523}, "minus_measured": {"formation energy": 0.093}, "magnetic_order": "none", "vCPU_hours": 1.8, "longest_run": "Our DFT code, PBE single point (32 atoms, 108 k-points, spin-polarised, light settings): 2.4 min on 16 vCPUs (AMD EPYC)"}, {"method": "PBEsol", "program": "our DFT code", "values": {"formation energy": -0.547}, "minus_measured": {"formation energy": 0.069}, "magnetic_order": "none", "vCPU_hours": 1.3, "longest_run": "Our DFT code, PBEsol single point (32 atoms, 108 k-points, spin-polarised, light settings): 76 s on 16 vCPUs (Intel Xeon)"}, {"method": "PBEsol", "program": "VASP 6.6.1", "values": {"formation energy": -0.548}, "minus_measured": {"formation energy": 0.068}, "magnetic_order": "none"}, {"method": "revPBE", "program": "our DFT code", "values": {"formation energy": -0.514}, "minus_measured": {"formation energy": 0.102}, "magnetic_order": "none", "vCPU_hours": 1.8, "longest_run": "Our DFT code, revPBE single point (32 atoms, 108 k-points, spin-polarised, light settings): 97 s on 16 vCPUs (Intel Xeon)", "notes_on_the_results": {"notes": ["Its formation energy is from hcp Sc (space group P6_3/mmc, ferromagnetic in revPBE, unlike the real metal) and α-Ga (space group Cmce)."]}}, {"method": "RPBE", "program": "our DFT code", "values": {"formation energy": -0.509}, "minus_measured": {"formation energy": 0.107}, "magnetic_order": "none", "vCPU_hours": 1.3, "longest_run": "Our DFT code, RPBE single point (16 atoms, 150 k-points, spin-polarised, light settings): 43 s on 4 vCPUs (Intel Xeon)", "notes_on_the_results": {"notes": ["Its formation energy is from hcp Sc (space group P6_3/mmc, ferromagnetic in RPBE, unlike the real metal) and α-Ga (space group Cmce)."]}}], "GGAs with dispersion forces": [{"method": "BEEF-vdW", "program": "VASP 6.6.1", "values": {"formation energy": -0.502}, "minus_measured": {"formation energy": 0.114}, "magnetic_order": "none", "notes_on_the_results": {"notes": ["Its formation energy is from hcp Sc (space group P6_3/mmc, ferromagnetic in BEEF-vdW, unlike the real metal) and α-Ga (space group Cmce)."]}}, {"method": "optB86b-vdW", "program": "VASP 6.6.1", "values": {"formation energy": -0.547}, "minus_measured": {"formation energy": 0.069}, "magnetic_order": "none"}, {"method": "optB88-vdW", "program": "VASP 6.6.1", "values": {"formation energy": -0.539}, "minus_measured": {"formation energy": 0.077}, "magnetic_order": "none"}, {"method": "PBE+D3", "program": "our DFT code", "values": {"formation energy": -0.552}, "minus_measured": {"formation energy": 0.064}, "magnetic_order": "none", "vCPU_hours": 1.8, "longest_run": "Our DFT code, PBE+D3 single point (32 atoms, 108 k-points, spin-polarised, light settings): 2.0 min on 16 vCPUs (Intel Xeon)"}, {"method": "rev-vdW-DF2", "program": "VASP 6.6.1", "values": {"formation energy": -0.54}, "minus_measured": {"formation energy": 0.076}, "magnetic_order": "none"}, {"method": "revPBE+D3", "program": "our DFT code", "values": {"formation energy": -0.57}, "minus_measured": {"formation energy": 0.046}, "magnetic_order": "none", "vCPU_hours": 1.5, "longest_run": "Our DFT code, revPBE+D3 single point (16 atoms, 150 k-points, spin-polarised, light settings): 61 s on 4 vCPUs (AMD EPYC)"}, {"method": "rVV10", "program": "VASP 6.6.1", "values": {"formation energy": -0.481}, "minus_measured": {"formation energy": 0.135}, "magnetic_order": "none"}, {"method": "vdW-DF-cx", "program": "VASP 6.6.1", "values": {"formation energy": -0.557}, "minus_measured": {"formation energy": 0.059}, "magnetic_order": "none"}, {"method": "vdW-DF2", "program": "VASP 6.6.1", "values": {"formation energy": -0.426}, "minus_measured": {"formation energy": 0.19}, "magnetic_order": "none"}, {"method": "vdW-DF3-opt2", "program": "VASP 6.6.1", "values": {"formation energy": -0.541}, "minus_measured": {"formation energy": 0.075}, "magnetic_order": "none"}, {"method": "BEEF-vdW, with its ensemble's spread", "program": "VASP 6.6.1", "relaxed_again_from": "r²SCAN", "uncertainty_of_the_calculation": {"formation energy": 0.07}, "values": {"formation energy": -0.502}, "minus_measured": {"formation energy": 0.114}}], "meta-GGAs": [{"method": "LAK", "program": "VASP 6.6.1", "values": {"formation energy": -0.54}, "minus_measured": {"formation energy": 0.076}, "magnetic_order": "none", "notes_on_the_results": {"notes": ["Its formation energy is from hcp Sc (space group P6_3/mmc, ferromagnetic in LAK, unlike the real metal) and α-Ga (space group Cmce)."]}}, {"method": "MS2", "program": "VASP 6.6.1", "values": {"formation energy": -0.55}, "minus_measured": {"formation energy": 0.066}, "magnetic_order": "none", "notes_on_the_results": {"notes": ["Its formation energy is from hcp Sc (space group P6_3/mmc, ferromagnetic in MS2, unlike the real metal) and α-Ga (space group Cmce)."]}}, {"method": "revTPSS", "program": "VASP 6.6.1", "notes": ["In our tests this functional took one or more elements, which it isn't run on, to energies that seem too low by over 0.1 eV per atom. A compound could do the same."], "values": {"formation energy": -0.573}, "minus_measured": {"formation energy": 0.043}, "magnetic_order": "none"}, {"method": "r²SCAN", "program": "our DFT code", "values": {"formation energy": -0.587, "cohesive energy": 4.17}, "minus_measured": {"formation energy": 0.029, "cohesive energy": 0.05}, "magnetic_order": "none", "vCPU_hours": 2.5, "longest_run": "Our DFT code, r²SCAN single point (32 atoms, 108 k-points, spin-polarised, light settings): 81 s on 16 vCPUs (AMD EPYC)", "notes_on_the_results": {"notes": ["Its formation energy is from hcp Sc (space group P6_3/mmc, ferromagnetic in r²SCAN, unlike the real metal; the moments lower it by about 40 meV per atom) and α-Ga (space group Cmce)."]}}, {"method": "r²SCAN", "program": "VASP 6.6.1", "values": {"formation energy": -0.588, "cohesive energy": 4.17}, "minus_measured": {"formation energy": 0.028, "cohesive energy": 0.05}, "magnetic_order": "none", "notes_on_the_results": {"notes": ["Its formation energy is from hcp Sc (space group P6_3/mmc, ferromagnetic in r²SCAN, unlike the real metal; the moments lower it by about 40 meV per atom) and α-Ga (space group Cmce)."]}}, {"method": "r²SCAN", "program": "ABINIT 10.8.3", "values": {"formation energy": -0.587}, "minus_measured": {"formation energy": 0.029}, "magnetic_order": "none", "notes_on_the_results": {"notes": ["Its formation energy is from hcp Sc (space group P6_3/mmc, ferromagnetic in r²SCAN, unlike the real metal; the moments lower it by about 40 meV per atom) and α-Ga (space group Cmce)."]}}, {"method": "r²SCAN+D3", "program": "our DFT code", "values": {"formation energy": -0.601}, "minus_measured": {"formation energy": 0.015}, "magnetic_order": "none", "vCPU_hours": 2.5, "longest_run": "Our DFT code, r²SCAN+D3 single point (32 atoms, 108 k-points, spin-polarised, light settings): 1.8 min on 16 vCPUs (Intel Xeon)", "notes_on_the_results": {"notes": ["Its formation energy is from hcp Sc (space group P6_3/mmc, ferromagnetic in r²SCAN+D3, unlike the real metal; the moments lower it by about 40 meV per atom) and α-Ga (space group Cmce)."]}}, {"method": "r²SCAN+D4", "program": "our DFT code", "values": {"formation energy": -0.587}, "minus_measured": {"formation energy": 0.029}, "magnetic_order": "none", "vCPU_hours": 2.8, "longest_run": "Our DFT code, r²SCAN+D4 single point (32 atoms, 108 k-points, spin-polarised, light settings): 1.9 min on 16 vCPUs (Intel Xeon)", "notes_on_the_results": {"notes": ["Its formation energy is from hcp Sc (space group P6_3/mmc, ferromagnetic in r²SCAN+D4, unlike the real metal; the moments lower it by about 40 meV per atom) and α-Ga (space group Cmce)."]}}, {"method": "r²SCAN+rVV10", "program": "our DFT code", "values": {"formation energy": -0.594, "cohesive energy": 4.36}, "minus_measured": {"formation energy": 0.022, "cohesive energy": 0.24}, "magnetic_order": "none", "vCPU_hours": 3.2, "longest_run": "Our DFT code, r²SCAN+rVV10 single point (32 atoms, 108 k-points, spin-polarised, light settings): 2.5 min on 16 vCPUs (Intel Xeon)", "notes_on_the_results": {"notes": ["Its formation energy is from hcp Sc (space group P6_3/mmc, ferromagnetic in r²SCAN+rVV10, unlike the real metal; the moments lower it by about 40 meV per atom) and α-Ga (space group Cmce)."]}}, {"method": "SCAN", "program": "VASP 6.6.1", "values": {"formation energy": -0.593}, "minus_measured": {"formation energy": 0.023}, "magnetic_order": "ferromagnetic, undecided", "notes_on_the_results": {"notes": ["Its formation energy is from hcp Sc (space group P6_3/mmc, ferromagnetic in SCAN, unlike the real metal) and α-Ga (space group Cmce)."]}}], "hybrid functionals": [{"method": "B3LYP", "program": "our DFT code", "values": {"formation energy": -0.581}, "minus_measured": {"formation energy": 0.035}, "magnetic_order": "none", "vCPU_hours": 5.5, "longest_run": "Our DFT code, B3LYP relaxation (16 atoms, 45 k-points, 13 steps): 5.5 min on 16 vCPUs (AMD EPYC)", "notes_on_the_results": {"notes": ["Its formation energy is from hcp Sc (space group P6_3/mmc, ferromagnetic in the lowest state that our search found in B3LYP, unlike the real metal) and α-Ga (space group Cmce)."]}}, {"method": "HSE06", "program": "our DFT code", "values": {"formation energy": -0.581}, "minus_measured": {"formation energy": 0.035}, "magnetic_order": "none", "vCPU_hours": 4.4, "longest_run": "Our DFT code, HSE06 relaxation (16 atoms, 45 k-points, 7 steps): 7.0 min on 16 vCPUs (AMD EPYC)", "notes_on_the_results": {"notes": ["Its formation energy is from hcp Sc (space group P6_3/mmc, ferromagnetic in the lowest state that our search found in HSE06, unlike the real metal; the moments lower it by about 60 meV per atom) and α-Ga (space group Cmce)."]}}, {"method": "HSE06", "program": "VASP 6.6.1", "values": {"formation energy": -0.576}, "minus_measured": {"formation energy": 0.04}, "magnetic_order": "none", "notes_on_the_results": {"notes": ["Its formation energy is from hcp Sc (space group P6_3/mmc, ferromagnetic in the lowest state that our search found in HSE06, unlike the real metal; the moments lower it by about 60 meV per atom) and α-Ga (space group Cmce)."]}}, {"method": "HSE06+D3", "program": "our DFT code", "values": {"formation energy": -0.624}, "minus_measured": {"formation energy": -0.008}, "magnetic_order": "none", "vCPU_hours": 4.4, "longest_run": "Our DFT code, HSE06+D3 relaxation (16 atoms, 45 k-points, 6 steps): 4.6 min on 16 vCPUs (AMD EPYC)", "notes_on_the_results": {"notes": ["Its formation energy is from hcp Sc (space group P6_3/mmc, ferromagnetic in the lowest state that our search found in HSE06+D3, unlike the real metal; the moments lower it by about 60 meV per atom) and α-Ga (space group Cmce)."]}}, {"method": "HSEsol", "program": "our DFT code", "values": {"formation energy": -0.602}, "minus_measured": {"formation energy": 0.014}, "magnetic_order": "none", "vCPU_hours": 4.0, "longest_run": "Our DFT code, HSEsol relaxation (16 atoms, 45 k-points, 4 steps): 5.4 min on 16 vCPUs (Intel Xeon)", "notes_on_the_results": {"notes": ["Its formation energy is from hcp Sc (space group P6_3/mmc, ferromagnetic in the lowest state that our search found in HSEsol, unlike the real metal) and α-Ga (space group Cmce)."]}}, {"method": "PBE0", "program": "our DFT code", "values": {"formation energy": -0.582}, "minus_measured": {"formation energy": 0.034}, "magnetic_order": "none", "vCPU_hours": 3.8, "longest_run": "Our DFT code, PBE0 relaxation (16 atoms, 45 k-points, 5 steps): 5.0 min on 16 vCPUs (AMD EPYC)", "notes_on_the_results": {"notes": ["Its formation energy is from hcp Sc (space group P6_3/mmc, ferromagnetic in the lowest state that our search found in PBE0, unlike the real metal) and α-Ga (space group Cmce)."]}}, {"method": "r²SCAN0", "program": "our DFT code", "values": {"formation energy": -0.613}, "minus_measured": {"formation energy": 0.003}, "magnetic_order": "none", "vCPU_hours": 4.5, "longest_run": "Our DFT code, r²SCAN0 relaxation (16 atoms, 45 k-points, 6 steps): 7.3 min on 16 vCPUs (AMD EPYC)", "notes_on_the_results": {"notes": ["Its formation energy is from hcp Sc (space group P6_3/mmc, ferromagnetic in the lowest state that our search found in r²SCAN0, unlike the real metal) and α-Ga (space group Cmce)."]}}, {"method": "r²SCANh", "program": "our DFT code", "values": {"formation energy": -0.597}, "minus_measured": {"formation energy": 0.019}, "magnetic_order": "none", "vCPU_hours": 3.7, "longest_run": "Our DFT code, r²SCANh relaxation (16 atoms, 45 k-points, 4 steps): 4.3 min on 16 vCPUs (AMD EPYC)", "notes_on_the_results": {"notes": ["Its formation energy is from hcp Sc (space group P6_3/mmc, ferromagnetic in the lowest state that our search found in r²SCANh, unlike the real metal; the moments lower it by about 75 meV per atom) and α-Ga (space group Cmce)."]}}], "the RPA": [{"method": "RPA", "program": "VASP 6.6.1", "structure_from": "r²SCAN", "uncertainty_of_the_calculation": {"formation energy": 0.04, "cohesive energy": 0.17}, "notes": ["The RPA's orbitals, r²SCAN's and not PBEsol's, were chosen here partly because they matched measured energies and volumes slightly better, in tests that may have included this crystal."], "values": {"formation energy": -0.56, "cohesive energy": 4.04}, "minus_measured": {"formation energy": 0.06, "cohesive energy": -0.08}}]}, "without_a_value": [{"methods": ["r²SCAN-L in VASP"], "why": "Our set-up doesn't run it."}, {"methods": ["OFR2 in VASP"], "why": "Our set-up doesn't run it."}, {"methods": ["AFQMC on cohesion, on r²SCAN in our DFT code"], "why": "Our set-up doesn't run it: As it's set up here, AFQMC walks closed shells at one k-point, so it takes only an insulator without moments, and this crystal isn't one."}, {"methods": ["diffusion Monte Carlo on cohesion, on r²SCAN in our DFT code"], "why": "Our set-up doesn't run it: As it's set up here, diffusion Monte Carlo takes only an insulator without moments, and this crystal isn't one."}]}